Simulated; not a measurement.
{"formula": "OsP2", "space_group": "Pnnm", "property": "cell", "units": {"volume": "Å³ per atom", "a": "Å", "b": "Å", "c": "Å"}, "notes": ["The measured volume is a single paper's, mostly at room temperature, and other papers' can differ from it by 1 or 2%.", "A calculated cell leaves out zero-point and thermal expansion, unless its method names them.", "The starting structure is a measured one from the Crystallography Open Database, with 6 atoms in the primitive cell.", "A method without structure_from relaxed the crystal itself. Its time sums all of its runs on this crystal, with any search of magnetic orders. A method with structure_from starts from that ground state, whose runs its time leaves out, and so does one with relaxed_again_from, which then relaxes the crystal by its own method. Runs on elements and free atoms, which many crystals share, are mostly left out too. Machines differ, so like runs' times can differ severalfold. K-points are counted before symmetry."], "measured": [{"quantity": "volume", "value": 14.64, "conditions": "at an unlisted temperature", "source": "Acta Chemica Scandinavica A 31, 253, 1977; COD 9009916"}, {"quantity": "a", "value": 5.101, "conditions": "at an unlisted temperature", "source": "Acta Chemica Scandinavica A 31, 253, 1977; COD 9009916"}, {"quantity": "b", "value": 5.902, "conditions": "at an unlisted temperature", "source": "Acta Chemica Scandinavica A 31, 253, 1977; COD 9009916"}, {"quantity": "c", "value": 2.918, "conditions": "at an unlisted temperature", "source": "Acta Chemica Scandinavica A 31, 253, 1977; COD 9009916"}], "calculated": {"the local density approximation": [{"method": "LDA", "program": "our DFT code", "values": {"volume": 14.36, "a": 5.071, "b": 5.861, "c": 2.899}, "minus_measured": {"volume": -0.28, "a": -0.03, "b": -0.041, "c": -0.019}, "volume_above_measured_percent": -1.9, "vCPU_hours": 0.064, "longest_run": "Our DFT code, LDA single point with band energies (6 atoms, 270 k-points, bands at 256 k-points): 9 s on 4 vCPUs (Intel Xeon)"}], "GGAs": [{"method": "AM05", "program": "VASP 6.6.1", "values": {"volume": 14.45, "a": 5.087, "b": 5.877, "c": 2.899}, "minus_measured": {"volume": -0.19, "a": -0.014, "b": -0.025, "c": -0.019}, "volume_above_measured_percent": -1.3}, {"method": "BLYP", "program": "our DFT code", "values": {"volume": 15.77, "a": 5.184, "b": 6.016, "c": 3.033}, "minus_measured": {"volume": 1.13, "a": 0.083, "b": 0.114, "c": 0.115}, "volume_above_measured_percent": 7.7, "vCPU_hours": 0.072, "longest_run": "Our DFT code, BLYP relaxation (6 atoms, 216 k-points, 8 steps): 11 s on 4 vCPUs (Intel Xeon)"}, {"method": "PBE", "program": "VASP 6.6.1", "values": {"volume": 14.95, "a": 5.129, "b": 5.934, "c": 2.947}, "minus_measured": {"volume": 0.31, "a": 0.028, "b": 0.032, "c": 0.029}, "volume_above_measured_percent": 2.1}, {"method": "PBE", "program": "our DFT code", "values": {"volume": 14.95, "a": 5.128, "b": 5.934, "c": 2.947}, "minus_measured": {"volume": 0.31, "a": 0.027, "b": 0.032, "c": 0.029}, "volume_above_measured_percent": 2.1, "vCPU_hours": 0.071, "longest_run": "Our DFT code, PBE relaxation (6 atoms, 216 k-points, 7 steps): 10 s on 4 vCPUs (Intel Xeon)"}, {"method": "PBEsol", "program": "our DFT code", "values": {"volume": 14.55, "a": 5.095, "b": 5.888, "c": 2.911}, "minus_measured": {"volume": -0.09, "a": -0.006, "b": -0.014, "c": -0.007}, "volume_above_measured_percent": -0.6, "vCPU_hours": 0.068, "longest_run": "Our DFT code, PBEsol single point with band energies (6 atoms, 270 k-points, bands at 256 k-points): 10 s on 4 vCPUs (Intel Xeon)"}, {"method": "PBEsol", "program": "VASP 6.6.1", "values": {"volume": 14.55, "a": 5.095, "b": 5.889, "c": 2.911}, "minus_measured": {"volume": -0.09, "a": -0.006, "b": -0.013, "c": -0.007}, "volume_above_measured_percent": -0.6}, {"method": "revPBE", "program": "our DFT code", "values": {"volume": 15.08, "a": 5.142, "b": 5.95, "c": 2.958}, "minus_measured": {"volume": 0.44, "a": 0.041, "b": 0.048, "c": 0.04}, "volume_above_measured_percent": 3.0, "vCPU_hours": 0.071, "longest_run": "Our DFT code, revPBE relaxation (6 atoms, 216 k-points, 7 steps): 11 s on 4 vCPUs (Intel Xeon)"}, {"method": "RPBE", "program": "our DFT code", "values": {"volume": 15.13, "a": 5.147, "b": 5.956, "c": 2.962}, "minus_measured": {"volume": 0.49, "a": 0.046, "b": 0.054, "c": 0.044}, "volume_above_measured_percent": 3.3, "vCPU_hours": 0.072, "longest_run": "Our DFT code, RPBE single point with band energies (6 atoms, 270 k-points, bands at 248 k-points): 10 s on 4 vCPUs (Intel Xeon)"}], "GGAs with dispersion forces": [{"method": "BEEF-vdW", "program": "VASP 6.6.1", "values": {"volume": 14.99, "a": 5.129, "b": 5.941, "c": 2.952}, "minus_measured": {"volume": 0.35, "a": 0.028, "b": 0.039, "c": 0.034}, "volume_above_measured_percent": 2.4}, {"method": "optB86b-vdW", "program": "VASP 6.6.1", "values": {"volume": 14.85, "a": 5.12, "b": 5.924, "c": 2.938}, "minus_measured": {"volume": 0.21, "a": 0.019, "b": 0.022, "c": 0.02}, "volume_above_measured_percent": 1.4}, {"method": "optB88-vdW", "program": "VASP 6.6.1", "values": {"volume": 15.14, "a": 5.14, "b": 5.953, "c": 2.968}, "minus_measured": {"volume": 0.5, "a": 0.039, "b": 0.051, "c": 0.05}, "volume_above_measured_percent": 3.4}, {"method": "PBE+D3", "program": "our DFT code", "values": {"volume": 14.55, "a": 5.093, "b": 5.89, "c": 2.911}, "minus_measured": {"volume": -0.09, "a": -0.008, "b": -0.012, "c": -0.007}, "volume_above_measured_percent": -0.6, "vCPU_hours": 0.07, "longest_run": "Our DFT code, PBE+D3 single point with band energies (6 atoms, 270 k-points, bands at 256 k-points): 10 s on 4 vCPUs (Intel Xeon)"}, {"method": "rev-vdW-DF2", "program": "VASP 6.6.1", "values": {"volume": 14.88, "a": 5.124, "b": 5.927, "c": 2.939}, "minus_measured": {"volume": 0.24, "a": 0.023, "b": 0.025, "c": 0.021}, "volume_above_measured_percent": 1.6}, {"method": "revPBE+D3", "program": "our DFT code", "values": {"volume": 14.32, "a": 5.073, "b": 5.864, "c": 2.887}, "minus_measured": {"volume": -0.32, "a": -0.028, "b": -0.038, "c": -0.031}, "volume_above_measured_percent": -2.2, "vCPU_hours": 0.06, "longest_run": "Our DFT code, revPBE+D3 single point with band energies (6 atoms, 270 k-points, bands at 257 k-points): 9 s on 4 vCPUs (Intel Xeon)"}, {"method": "rVV10", "program": "VASP 6.6.1", "values": {"volume": 15.44, "a": 5.17, "b": 5.99, "c": 2.991}, "minus_measured": {"volume": 0.8, "a": 0.069, "b": 0.088, "c": 0.073}, "volume_above_measured_percent": 5.4}, {"method": "vdW-DF-cx", "program": "VASP 6.6.1", "values": {"volume": 14.7, "a": 5.108, "b": 5.908, "c": 2.923}, "minus_measured": {"volume": 0.06, "a": 0.007, "b": 0.006, "c": 0.005}, "volume_above_measured_percent": 0.4}, {"method": "vdW-DF2", "program": "VASP 6.6.1", "values": {"volume": 16.26, "a": 5.228, "b": 6.076, "c": 3.071}, "minus_measured": {"volume": 1.62, "a": 0.127, "b": 0.174, "c": 0.153}, "volume_above_measured_percent": 11.0}, {"method": "vdW-DF3-opt2", "program": "VASP 6.6.1", "values": {"volume": 14.84, "a": 5.118, "b": 5.922, "c": 2.937}, "minus_measured": {"volume": 0.2, "a": 0.017, "b": 0.02, "c": 0.019}, "volume_above_measured_percent": 1.3}], "meta-GGAs": [{"method": "LAK", "program": "VASP 6.6.1", "values": {"volume": 15.0, "a": 5.11, "b": 5.933, "c": 2.969}, "minus_measured": {"volume": 0.36, "a": 0.009, "b": 0.031, "c": 0.051}, "volume_above_measured_percent": 2.5}, {"method": "MS2", "program": "VASP 6.6.1", "values": {"volume": 14.57, "a": 5.088, "b": 5.896, "c": 2.914}, "minus_measured": {"volume": -0.07, "a": -0.013, "b": -0.006, "c": -0.004}, "volume_above_measured_percent": -0.5}, {"method": "OFR2", "program": "VASP 6.6.1", "values": {"volume": 14.71, "a": 5.098, "b": 5.901, "c": 2.933}, "minus_measured": {"volume": 0.07, "a": -0.003, "b": -0.001, "c": 0.015}, "volume_above_measured_percent": 0.4}, {"method": "revTPSS", "program": "VASP 6.6.1", "values": {"volume": 14.54, "a": 5.1, "b": 5.899, "c": 2.901}, "minus_measured": {"volume": -0.1, "a": -0.001, "b": -0.003, "c": -0.017}, "volume_above_measured_percent": -0.7}, {"method": "r²SCAN", "program": "our DFT code", "values": {"volume": 14.78, "a": 5.101, "b": 5.909, "c": 2.943}, "minus_measured": {"volume": 0.14, "a": 0.0, "b": 0.007, "c": 0.025}, "volume_above_measured_percent": 1.0, "vCPU_hours": 0.082, "longest_run": "Our DFT code, r²SCAN relaxation (6 atoms, 216 k-points, 6 steps): 11 s on 4 vCPUs (Intel Xeon)"}, {"method": "r²SCAN", "program": "VASP 6.6.1", "values": {"volume": 14.77, "a": 5.101, "b": 5.907, "c": 2.942}, "minus_measured": {"volume": 0.13, "a": 0.0, "b": 0.005, "c": 0.024}, "volume_above_measured_percent": 0.9}, {"method": "r²SCAN", "program": "ABINIT 10.8.3", "values": {"volume": 14.82, "a": 5.107, "b": 5.914, "c": 2.944}, "minus_measured": {"volume": 0.18, "a": 0.006, "b": 0.012, "c": 0.026}, "volume_above_measured_percent": 1.2}, {"method": "r²SCAN+D3", "program": "our DFT code", "values": {"volume": 14.6, "a": 5.085, "b": 5.889, "c": 2.926}, "minus_measured": {"volume": -0.04, "a": -0.016, "b": -0.013, "c": 0.008}, "volume_above_measured_percent": -0.3, "vCPU_hours": 0.073, "longest_run": "Our DFT code, r²SCAN+D3 relaxation (6 atoms, 216 k-points, 6 steps): 11 s on 4 vCPUs (Intel Xeon)"}, {"method": "r²SCAN+D4", "program": "our DFT code", "values": {"volume": 14.66, "a": 5.09, "b": 5.895, "c": 2.931}, "minus_measured": {"volume": 0.02, "a": -0.011, "b": -0.007, "c": 0.013}, "volume_above_measured_percent": 0.1, "vCPU_hours": 0.066, "longest_run": "Our DFT code, r²SCAN+D4 single point with band energies (6 atoms, 270 k-points, bands at 256 k-points): 12 s on 4 vCPUs (Intel Xeon)"}, {"method": "r²SCAN+rVV10", "program": "our DFT code", "values": {"volume": 14.7, "a": 5.095, "b": 5.9, "c": 2.933}, "minus_measured": {"volume": 0.06, "a": -0.006, "b": -0.002, "c": 0.015}, "volume_above_measured_percent": 0.4, "vCPU_hours": 0.077, "longest_run": "Our DFT code, r²SCAN+rVV10 relaxation (6 atoms, 216 k-points, 6 steps): 12 s on 4 vCPUs (Intel Xeon)"}, {"method": "r²SCAN-L", "program": "VASP 6.6.1", "values": {"volume": 14.96, "a": 5.115, "b": 5.929, "c": 2.96}, "minus_measured": {"volume": 0.32, "a": 0.014, "b": 0.027, "c": 0.042}, "volume_above_measured_percent": 2.2}, {"method": "SCAN", "program": "VASP 6.6.1", "values": {"volume": 14.55, "a": 5.069, "b": 5.88, "c": 2.929}, "minus_measured": {"volume": -0.09, "a": -0.032, "b": -0.022, "c": 0.011}, "volume_above_measured_percent": -0.6}], "hybrid functionals": [{"method": "B3LYP", "program": "our DFT code", "values": {"volume": 15.22, "a": 5.134, "b": 5.963, "c": 2.982}, "minus_measured": {"volume": 0.58, "a": 0.033, "b": 0.061, "c": 0.064}, "volume_above_measured_percent": 3.9, "vCPU_hours": 0.6, "longest_run": "Our DFT code, B3LYP relaxation (6 atoms, 108 k-points, 6 steps): 31 s on 16 vCPUs (AMD EPYC)"}, {"method": "HSE06", "program": "our DFT code", "values": {"volume": 14.53, "a": 5.085, "b": 5.89, "c": 2.911}, "minus_measured": {"volume": -0.11, "a": -0.016, "b": -0.012, "c": -0.007}, "volume_above_measured_percent": -0.8, "vCPU_hours": 0.67, "longest_run": "Our DFT code, HSE06 relaxation (6 atoms, 108 k-points, 7 steps): 56 s on 16 vCPUs (Intel Xeon)"}, {"method": "HSE06", "program": "VASP 6.6.1", "values": {"volume": 14.51, "a": 5.078, "b": 5.887, "c": 2.912}, "minus_measured": {"volume": -0.13, "a": -0.023, "b": -0.015, "c": -0.006}, "volume_above_measured_percent": -0.9}, {"method": "HSE06+D3", "program": "our DFT code", "values": {"volume": 14.1, "a": 5.045, "b": 5.84, "c": 2.871}, "minus_measured": {"volume": -0.54, "a": -0.056, "b": -0.062, "c": -0.047}, "volume_above_measured_percent": -3.7, "vCPU_hours": 0.58, "longest_run": "Our DFT code, HSE06+D3 single point (6 atoms, 108 k-points, spin-polarised): 37 s on 16 vCPUs (Intel Xeon)"}, {"method": "HSEsol", "program": "our DFT code", "values": {"volume": 14.31, "a": 5.065, "b": 5.863, "c": 2.892}, "minus_measured": {"volume": -0.33, "a": -0.036, "b": -0.039, "c": -0.026}, "volume_above_measured_percent": -2.2, "vCPU_hours": 1.5, "longest_run": "Our DFT code, HSEsol single point with band energies (6 atoms, 250 k-points, bands at 7 k-points): 2.4 min on 16 vCPUs (AMD EPYC)"}, {"method": "PBE0", "program": "our DFT code", "values": {"volume": 14.53, "a": 5.085, "b": 5.892, "c": 2.91}, "minus_measured": {"volume": -0.11, "a": -0.016, "b": -0.01, "c": -0.008}, "volume_above_measured_percent": -0.8, "vCPU_hours": 0.63, "longest_run": "Our DFT code, PBE0 relaxation (6 atoms, 108 k-points, 6 steps): 37 s on 16 vCPUs (AMD EPYC)"}, {"method": "r²SCAN0", "program": "our DFT code", "values": {"volume": 14.46, "a": 5.072, "b": 5.878, "c": 2.91}, "minus_measured": {"volume": -0.18, "a": -0.029, "b": -0.024, "c": -0.008}, "volume_above_measured_percent": -1.3, "vCPU_hours": 0.66, "longest_run": "Our DFT code, r²SCAN0 single point (6 atoms, 108 k-points, spin-polarised): 41 s on 16 vCPUs (AMD EPYC)"}, {"method": "r²SCANh", "program": "our DFT code", "values": {"volume": 14.64, "a": 5.09, "b": 5.896, "c": 2.928}, "minus_measured": {"volume": 0.0, "a": -0.011, "b": -0.006, "c": 0.01}, "volume_above_measured_percent": 0.0, "vCPU_hours": 0.55, "longest_run": "Our DFT code, r²SCANh single point (6 atoms, 108 k-points, spin-polarised): 42 s on 16 vCPUs (Intel Xeon)"}]}}